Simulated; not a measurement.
{"formula": "BaY2CuO5", "space_group": "Pnma", "property": "cell", "units": {"volume": "Å³ per atom", "a": "Å", "b": "Å", "c": "Å"}, "notes": ["The measured volume is a single paper's, mostly at room temperature, and other papers' can differ from it by 1 or 2%.", "A calculated cell leaves out zero-point and thermal expansion, unless its method names them.", "The starting structure is a measured one from the Crystallography Open Database, with 36 atoms in the primitive cell.", "The ground states with a U are in r²SCAN+U (U = 3 eV on Cu).", "Each ground state has the lowest of a few collinear magnetic orders, which needn't be the real crystal's.", "A method without structure_from relaxed the crystal itself. Its time sums all of its runs on this crystal, with any search of magnetic orders. A method with structure_from starts from that ground state, whose runs its time leaves out, and so does one with relaxed_again_from, which then relaxes the crystal by its own method. Runs on elements and free atoms, which many crystals share, are mostly left out too. Machines differ, so like runs' times can differ severalfold. K-points are counted before symmetry."], "measured": [{"quantity": "volume", "value": 13.65, "conditions": "at 293 K", "source": "Hsu et al., Acta Crystallographica B, 1996; COD 2101545"}, {"quantity": "a", "value": 12.179, "conditions": "at 293 K", "source": "Hsu et al., Acta Crystallographica B, 1996; COD 2101545"}, {"quantity": "b", "value": 5.659, "conditions": "at 293 K", "source": "Hsu et al., Acta Crystallographica B, 1996; COD 2101545"}, {"quantity": "c", "value": 7.132, "conditions": "at 293 K", "source": "Hsu et al., Acta Crystallographica B, 1996; COD 2101545"}], "calculated": {"the local density approximation": [{"method": "LDA", "program": "dft", "values": {"volume": 12.97, "a": 11.958, "b": 5.564, "c": 7.016}, "minus_measured": {"volume": -0.68, "a": -0.221, "b": -0.095, "c": -0.116}, "volume_above_measured_percent": -5.0, "magnetic_order": "antiferromagnetic", "vCPU_hours": 4.0, "longest_run": "LDA single point with band energies (72 atoms, 54 k-points, bands at 64 k-points, spin-polarised): 3.5 min on 16 vCPUs (Intel Xeon)"}], "GGAs": [{"method": "BLYP", "program": "dft", "values": {"volume": 14.59, "a": 12.357, "b": 5.759, "c": 7.378}, "minus_measured": {"volume": 0.94, "a": 0.178, "b": 0.1, "c": 0.246}, "volume_above_measured_percent": 6.8, "magnetic_order": "antiferromagnetic", "vCPU_hours": 4.1, "longest_run": "BLYP single point with band energies (72 atoms, 45 k-points, bands at 48 k-points, spin-polarised): 3.2 min on 16 vCPUs (Intel Xeon)"}, {"method": "PBE", "program": "dft", "values": {"volume": 14.01, "a": 12.23, "b": 5.695, "c": 7.239}, "minus_measured": {"volume": 0.36, "a": 0.051, "b": 0.036, "c": 0.107}, "volume_above_measured_percent": 2.6, "magnetic_order": "antiferromagnetic", "vCPU_hours": 4.0, "longest_run": "PBE single point with band energies (72 atoms, 48 k-points, bands at 48 k-points, spin-polarised): 2.5 min on 16 vCPUs (Intel Xeon)"}, {"method": "PBEsol", "program": "dft", "values": {"volume": 13.39, "a": 12.074, "b": 5.619, "c": 7.103}, "minus_measured": {"volume": -0.26, "a": -0.105, "b": -0.04, "c": -0.029}, "volume_above_measured_percent": -2.0, "magnetic_order": "antiferromagnetic", "vCPU_hours": 6.0, "longest_run": "PBEsol single point with band energies (72 atoms, 48 k-points, bands at 45 k-points, spin-polarised): 8.3 min on 16 vCPUs (Intel Xeon)"}, {"method": "revPBE", "program": "dft", "values": {"volume": 14.35, "a": 12.311, "b": 5.733, "c": 7.319}, "minus_measured": {"volume": 0.7, "a": 0.132, "b": 0.074, "c": 0.187}, "volume_above_measured_percent": 5.1, "magnetic_order": "antiferromagnetic", "vCPU_hours": 4.0, "longest_run": "revPBE single point with band energies (72 atoms, 45 k-points, bands at 48 k-points, spin-polarised): 2.2 min on 16 vCPUs (Intel Xeon)"}, {"method": "RPBE", "program": "dft", "values": {"volume": 14.48, "a": 12.342, "b": 5.748, "c": 7.35}, "minus_measured": {"volume": 0.83, "a": 0.163, "b": 0.089, "c": 0.218}, "volume_above_measured_percent": 6.1, "magnetic_order": "antiferromagnetic", "vCPU_hours": 4.8, "longest_run": "RPBE single point with band energies (72 atoms, 45 k-points, bands at 48 k-points, spin-polarised): 3.2 min on 16 vCPUs (Intel Xeon)"}], "GGAs with dispersion forces": [{"method": "PBE+D3", "program": "dft", "values": {"volume": 13.65, "a": 12.149, "b": 5.657, "c": 7.152}, "minus_measured": {"volume": 0.0, "a": -0.03, "b": -0.002, "c": 0.02}, "volume_above_measured_percent": 0.0, "magnetic_order": "antiferromagnetic", "vCPU_hours": 3.7, "longest_run": "PBE+D3 single point with band energies (72 atoms, 48 k-points, bands at 48 k-points, spin-polarised): 1.7 min on 16 vCPUs (AMD EPYC)"}, {"method": "revPBE+D3", "program": "dft", "values": {"volume": 13.67, "a": 12.154, "b": 5.662, "c": 7.151}, "minus_measured": {"volume": 0.02, "a": -0.025, "b": 0.003, "c": 0.019}, "volume_above_measured_percent": 0.1, "magnetic_order": "antiferromagnetic", "vCPU_hours": 3.8, "longest_run": "revPBE+D3 single point with band energies (72 atoms, 48 k-points, bands at 56 k-points, spin-polarised): 2.6 min on 16 vCPUs (Intel Xeon)"}], "meta-GGAs": [{"method": "r²SCAN", "program": "dft", "values": {"volume": 13.68, "a": 12.16, "b": 5.661, "c": 7.154}, "minus_measured": {"volume": 0.03, "a": -0.019, "b": 0.002, "c": 0.022}, "volume_above_measured_percent": 0.2, "magnetic_order": "antiferromagnetic", "vCPU_hours": 4.3, "longest_run": "r²SCAN single point with band energies (72 atoms, 48 k-points, bands at 55 k-points, spin-polarised): 3.9 min on 16 vCPUs (Intel Xeon)"}, {"method": "r²SCAN+D3", "program": "dft", "values": {"volume": 13.53, "a": 12.123, "b": 5.644, "c": 7.118}, "minus_measured": {"volume": -0.12, "a": -0.056, "b": -0.015, "c": -0.014}, "volume_above_measured_percent": -0.9, "magnetic_order": "antiferromagnetic", "vCPU_hours": 6.0, "longest_run": "r²SCAN+D3 single point with band energies (72 atoms, 48 k-points, bands at 55 k-points, spin-polarised): 7.1 min on 16 vCPUs (Intel Xeon)"}, {"method": "r²SCAN+D4", "program": "dft", "values": {"volume": 13.58, "a": 12.133, "b": 5.649, "c": 7.132}, "minus_measured": {"volume": -0.07, "a": -0.046, "b": -0.01, "c": 0.0}, "volume_above_measured_percent": -0.6, "magnetic_order": "antiferromagnetic", "vCPU_hours": 4.3, "longest_run": "r²SCAN+D4 single point with band energies (72 atoms, 48 k-points, bands at 32 k-points, spin-polarised): 2.6 min on 16 vCPUs (Intel Xeon)"}, {"method": "r²SCAN+rVV10", "program": "dft", "values": {"volume": 13.53, "a": 12.124, "b": 5.645, "c": 7.115}, "minus_measured": {"volume": -0.12, "a": -0.055, "b": -0.014, "c": -0.017}, "volume_above_measured_percent": -0.9, "magnetic_order": "antiferromagnetic", "vCPU_hours": 3.8, "longest_run": "r²SCAN+rVV10 single point with band energies (72 atoms, 48 k-points, bands at 32 k-points, spin-polarised): 2.9 min on 16 vCPUs (Intel Xeon)"}], "functionals with a Hubbard U": [{"method": "r²SCAN+U", "program": "dft", "values": {"volume": 13.7, "a": 12.169, "b": 5.665, "c": 7.154}, "minus_measured": {"volume": 0.05, "a": -0.01, "b": 0.006, "c": 0.022}, "volume_above_measured_percent": 0.3, "magnetic_order": "antiferromagnetic", "vCPU_hours": 4.8, "longest_run": "r²SCAN+U single point with band energies (72 atoms, 48 k-points, bands at 46 k-points, spin-polarised): 3.0 min on 16 vCPUs (AMD EPYC)"}], "hybrid functionals": [{"method": "B3LYP", "program": "dft", "values": {"volume": 14.12, "a": 12.255, "b": 5.705, "c": 7.272}, "minus_measured": {"volume": 0.47, "a": 0.076, "b": 0.046, "c": 0.14}, "volume_above_measured_percent": 3.4, "magnetic_order": "antiferromagnetic", "vCPU_hours": 15, "longest_run": "r²SCAN single point with band energies (72 atoms, 48 k-points, bands at 47 k-points, spin-polarised): 8.1 min on 16 vCPUs (Intel Xeon)"}, {"method": "HSE06", "program": "dft", "values": {"volume": 13.63, "a": 12.139, "b": 5.648, "c": 7.156}, "minus_measured": {"volume": -0.02, "a": -0.04, "b": -0.011, "c": 0.024}, "volume_above_measured_percent": -0.2, "magnetic_order": "antiferromagnetic", "vCPU_hours": 15, "longest_run": "HSE06 single point (72 atoms, 3 k-points, spin-polarised): 9.3 min on 32 vCPUs (AMD EPYC)"}, {"method": "HSE06+D3", "program": "dft", "values": {"volume": 13.19, "a": 12.027, "b": 5.598, "c": 7.053}, "minus_measured": {"volume": -0.46, "a": -0.152, "b": -0.061, "c": -0.079}, "volume_above_measured_percent": -3.4, "magnetic_order": "antiferromagnetic", "vCPU_hours": 13, "longest_run": "HSE06+D3 single point (72 atoms, 3 k-points, spin-polarised): 7.4 min on 32 vCPUs (Intel Xeon)"}, {"method": "HSEsol", "program": "dft", "values": {"volume": 13.23, "a": 12.033, "b": 5.599, "c": 7.072}, "minus_measured": {"volume": -0.42, "a": -0.146, "b": -0.06, "c": -0.06}, "volume_above_measured_percent": -3.1, "magnetic_order": "antiferromagnetic", "vCPU_hours": 41, "longest_run": "HSEsol relaxation (36 atoms, 6 k-points, spin-polarised, 8 steps): 30 min on 16 vCPUs (Intel Xeon)"}, {"method": "PBE0", "program": "dft", "values": {"volume": 13.63, "a": 12.139, "b": 5.648, "c": 7.155}, "minus_measured": {"volume": -0.02, "a": -0.04, "b": -0.011, "c": 0.023}, "volume_above_measured_percent": -0.2, "magnetic_order": "antiferromagnetic", "vCPU_hours": 14, "longest_run": "r²SCAN single point with band energies (72 atoms, 48 k-points, bands at 55 k-points, spin-polarised): 9.4 min on 16 vCPUs (Intel Xeon)"}, {"method": "r²SCAN0", "program": "dft", "values": {"volume": 13.49, "a": 12.117, "b": 5.637, "c": 7.111}, "minus_measured": {"volume": -0.16, "a": -0.062, "b": -0.022, "c": -0.021}, "volume_above_measured_percent": -1.2, "magnetic_order": "antiferromagnetic", "vCPU_hours": 12, "longest_run": "r²SCAN0 single point (72 atoms, 3 k-points, spin-polarised): 7.1 min on 32 vCPUs (Intel Xeon)"}, {"method": "r²SCANh", "program": "dft", "values": {"volume": 13.6, "a": 12.137, "b": 5.649, "c": 7.14}, "minus_measured": {"volume": -0.05, "a": -0.042, "b": -0.01, "c": 0.008}, "volume_above_measured_percent": -0.4, "magnetic_order": "antiferromagnetic", "vCPU_hours": 16, "longest_run": "r²SCANh single point (72 atoms, 3 k-points, spin-polarised): 11 min on 32 vCPUs (Intel Xeon)"}]}}